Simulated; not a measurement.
{"formula": "KIO4", "space_group": "I4_1/a", "property": "permittivity and refractive index", "units": {}, "notes": ["An index that is measured with visible or near-infrared light lies above its long-wavelength limit, and the more so the nearer the light is to the gap.", "The starting structure is a calculated one from the Materials Project, with 12 atoms in the primitive cell.", "A method without structure_from relaxed the crystal itself. Its time sums all of its runs on this crystal, with any search of magnetic orders. A method with structure_from starts from that ground state, whose runs its time leaves out, and so does one with relaxed_again_from, which then relaxes the crystal by its own method. Runs on elements and free atoms, which many crystals share, are mostly left out too. Machines differ, so like runs' times can differ severalfold. K-points are counted before symmetry."], "notes_on_several_methods": [{"methods": ["B3LYP, of the electrons alone, at long wavelengths", "HSE06+D3, of the electrons alone, at long wavelengths", "HSE06, of the electrons alone, at long wavelengths", "HSEsol, of the electrons alone, at long wavelengths", "PBE0, of the electrons alone, at long wavelengths", "r²SCAN0, of the electrons alone, at long wavelengths", "r²SCANh, of the electrons alone, at long wavelengths"], "note": "The force constants come from a coarser k-mesh than usual, and are corrected by the change that r²SCAN shows between the two."}], "measured": [{"quantity": "refractive index along c", "value": 1.648, "conditions": "for light polarised along c, on a powder", "source": "Swanson et al., NBS Circular 539, 1957"}, {"quantity": "refractive index in the basal plane", "value": 1.619, "conditions": "for light polarised in the basal plane, on a powder", "source": "Swanson et al., NBS Circular 539, 1957"}], "calculated": {"the local density approximation": [{"method": "LDA, of the electrons alone, at long wavelengths", "program": "our DFT code", "structure_from": "LDA", "calculation": "the dielectric response", "qualified_as": {"refractive index along c": "where the measurement's wavelength isn't given", "refractive index in the basal plane": "where the measurement's wavelength isn't given"}, "values": {"refractive index along c": 1.79, "refractive index in the basal plane": 1.74}, "vCPU_hours": 0.36, "longest_run": "Our DFT code, LDA DFPT Γ-point phonons, permittivity and Born charges with their ground state (12 atoms, 75 k-points, 144-point k-mesh for the field's response in a reduced basis): 82 s on 16 vCPUs (AMD EPYC)"}], "GGAs": [{"method": "BLYP, of the electrons alone, at long wavelengths", "program": "our DFT code", "structure_from": "BLYP", "calculation": "the dielectric response", "qualified_as": {"refractive index along c": "where the measurement's wavelength isn't given", "refractive index in the basal plane": "where the measurement's wavelength isn't given"}, "values": {"refractive index along c": 1.64, "refractive index in the basal plane": 1.6}, "vCPU_hours": 0.25, "longest_run": "Our DFT code, BLYP DFPT Γ-point phonons, permittivity and Born charges with their ground state (12 atoms, 75 k-points, 144-point k-mesh for the field's response in a reduced basis): 57 s on 16 vCPUs (AMD EPYC)"}, {"method": "PBE, of the electrons alone, at long wavelengths", "program": "our DFT code", "structure_from": "PBE", "calculation": "the dielectric response", "qualified_as": {"refractive index along c": "where the measurement's wavelength isn't given", "refractive index in the basal plane": "where the measurement's wavelength isn't given"}, "values": {"refractive index along c": 1.65, "refractive index in the basal plane": 1.62}, "vCPU_hours": 0.3, "longest_run": "Our DFT code, PBE DFPT Γ-point phonons, permittivity and Born charges with their ground state (12 atoms, 75 k-points, 144-point k-mesh for the field's response in a reduced basis): 67 s on 16 vCPUs (AMD EPYC)"}, {"method": "PBEsol, of the electrons alone, at long wavelengths", "program": "our DFT code", "structure_from": "PBEsol", "calculation": "the dielectric response", "qualified_as": {"refractive index along c": "where the measurement's wavelength isn't given", "refractive index in the basal plane": "where the measurement's wavelength isn't given"}, "values": {"refractive index along c": 1.72, "refractive index in the basal plane": 1.67}, "vCPU_hours": 0.33, "longest_run": "Our DFT code, PBEsol DFPT Γ-point phonons, permittivity and Born charges with their ground state (12 atoms, 75 k-points, 144-point k-mesh for the field's response in a reduced basis): 74 s on 16 vCPUs (AMD EPYC)"}, {"method": "revPBE, of the electrons alone, at long wavelengths", "program": "our DFT code", "structure_from": "revPBE", "calculation": "the dielectric response", "qualified_as": {"refractive index along c": "where the measurement's wavelength isn't given", "refractive index in the basal plane": "where the measurement's wavelength isn't given"}, "values": {"refractive index along c": 1.57, "refractive index in the basal plane": 1.55}, "vCPU_hours": 0.26, "longest_run": "Our DFT code, revPBE DFPT Γ-point phonons, permittivity and Born charges with their ground state (12 atoms, 75 k-points, 144-point k-mesh for the field's response in a reduced basis): 59 s on 16 vCPUs (AMD EPYC)"}, {"method": "RPBE, of the electrons alone, at long wavelengths", "program": "our DFT code", "structure_from": "RPBE", "calculation": "the dielectric response", "qualified_as": {"refractive index along c": "where the measurement's wavelength isn't given", "refractive index in the basal plane": "where the measurement's wavelength isn't given"}, "values": {"refractive index along c": 1.56, "refractive index in the basal plane": 1.54}, "vCPU_hours": 0.76, "longest_run": "Our DFT code, RPBE DFPT Γ-point phonons, permittivity and Born charges with their ground state (12 atoms, 75 k-points, 144-point k-mesh for the field's response in a reduced basis): 2.9 min on 16 vCPUs (AMD EPYC)"}], "GGAs with dispersion forces": [{"method": "PBE+D3, of the electrons alone, at long wavelengths", "program": "our DFT code", "structure_from": "PBE+D3", "calculation": "the dielectric response", "qualified_as": {"refractive index along c": "where the measurement's wavelength isn't given", "refractive index in the basal plane": "where the measurement's wavelength isn't given"}, "values": {"refractive index along c": 1.69, "refractive index in the basal plane": 1.65}, "vCPU_hours": 0.4, "longest_run": "Our DFT code, PBE+D3 DFPT Γ-point phonons, permittivity and Born charges with their ground state (12 atoms, 75 k-points, 144-point k-mesh for the field's response in a reduced basis): 89 s on 16 vCPUs (Intel Xeon)"}, {"method": "revPBE+D3, of the electrons alone, at long wavelengths", "program": "our DFT code", "structure_from": "revPBE+D3", "calculation": "the dielectric response", "qualified_as": {"refractive index along c": "where the measurement's wavelength isn't given", "refractive index in the basal plane": "where the measurement's wavelength isn't given"}, "values": {"refractive index along c": 1.66, "refractive index in the basal plane": 1.62}, "vCPU_hours": 0.32, "longest_run": "Our DFT code, revPBE+D3 DFPT Γ-point phonons, permittivity and Born charges with their ground state (12 atoms, 75 k-points, 144-point k-mesh for the field's response in a reduced basis): 73 s on 16 vCPUs (AMD EPYC)"}], "meta-GGAs": [{"method": "r²SCAN+D3, of the electrons alone, at long wavelengths", "program": "our DFT code", "structure_from": "r²SCAN+D3", "calculation": "the dielectric response", "qualified_as": {"refractive index along c": "where the measurement's wavelength isn't given", "refractive index in the basal plane": "where the measurement's wavelength isn't given"}, "values": {"refractive index along c": 1.66, "refractive index in the basal plane": 1.63}, "vCPU_hours": 0.98, "longest_run": "Our DFT code, r²SCAN+D3 DFPT Γ-point phonons, permittivity and Born charges with their ground state (12 atoms, 4×4×4 k-mesh, 4×4×4 k-mesh for the field's response in a reduced basis): 3.7 min on 16 vCPUs (Intel Xeon)"}, {"method": "r²SCAN, of the electrons alone, at long wavelengths", "program": "our DFT code", "structure_from": "r²SCAN", "calculation": "the dielectric response", "qualified_as": {"refractive index along c": "where the measurement's wavelength isn't given", "refractive index in the basal plane": "where the measurement's wavelength isn't given"}, "values": {"refractive index along c": 1.65, "refractive index in the basal plane": 1.62}, "vCPU_hours": 0.48, "longest_run": "Our DFT code, r²SCAN DFPT Γ-point phonons, permittivity and Born charges with their ground state (12 atoms, 4×4×4 k-mesh, 4×4×4 k-mesh for the field's response in a reduced basis): 1.8 min on 16 vCPUs (AMD EPYC)"}, {"method": "r²SCAN, of the electrons alone, at long wavelengths", "program": "VASP 6.6.1", "structure_from": "r²SCAN", "calculation": "the dielectric response", "qualified_as": {"refractive index along c": "where the measurement's wavelength isn't given", "refractive index in the basal plane": "where the measurement's wavelength isn't given"}, "notes": ["VASP calculated the response to a field from finite fields, and the vibrations at Γ from displacements in r²SCAN, for the crystal as our DFT code relaxed it."], "values": {"refractive index along c": 1.64, "refractive index in the basal plane": 1.61}}, {"method": "r²SCAN, of the electrons alone, at long wavelengths", "program": "our DFT code", "structure_from": "r²SCAN+rVV10", "calculation": "the dielectric response", "qualified_as": {"refractive index along c": "where the measurement's wavelength isn't given", "refractive index in the basal plane": "where the measurement's wavelength isn't given"}, "values": {"refractive index along c": 1.67, "refractive index in the basal plane": 1.64}, "vCPU_hours": 3.0, "longest_run": "Our DFT code, r²SCAN+rVV10 finite-difference Γ-point phonons with their ground state (12 atoms, 4×4×4 k-mesh): 10 min on 16 vCPUs (Intel Xeon)"}, {"method": "r²SCAN, of the electrons alone, at long wavelengths", "program": "our DFT code", "structure_from": "r²SCAN+D4", "calculation": "the dielectric response", "qualified_as": {"refractive index along c": "where the measurement's wavelength isn't given", "refractive index in the basal plane": "where the measurement's wavelength isn't given"}, "values": {"refractive index along c": 1.66, "refractive index in the basal plane": 1.63}, "vCPU_hours": 0.84, "longest_run": "Our DFT code, r²SCAN+D4 finite-difference Γ-point phonons with their ground state (12 atoms, 4×4×4 k-mesh): 2.5 min on 16 vCPUs (AMD EPYC)"}], "hybrid functionals": [{"method": "B3LYP, of the electrons alone, at long wavelengths", "program": "our DFT code", "structure_from": "B3LYP", "calculation": "the dielectric response", "qualified_as": {"refractive index along c": "where the measurement's wavelength isn't given", "refractive index in the basal plane": "where the measurement's wavelength isn't given"}, "values": {"refractive index along c": 1.58, "refractive index in the basal plane": 1.56}, "vCPU_hours": 5.4, "longest_run": "Our DFT code, B3LYP DFPT Γ-point phonons with their ground state (12 atoms, 16 k-points): 16 min on 16 vCPUs (Intel Xeon)"}, {"method": "HSE06+D3, of the electrons alone, at long wavelengths", "program": "our DFT code", "structure_from": "HSE06+D3", "calculation": "the dielectric response", "qualified_as": {"refractive index along c": "where the measurement's wavelength isn't given", "refractive index in the basal plane": "where the measurement's wavelength isn't given"}, "values": {"refractive index along c": 1.62, "refractive index in the basal plane": 1.59}, "vCPU_hours": 2.5, "longest_run": "Our DFT code, HSE06+D3 DFPT Γ-point phonons with their ground state (12 atoms, 16 k-points): 5.7 min on 16 vCPUs (AMD EPYC)"}, {"method": "HSE06, of the electrons alone, at long wavelengths", "program": "our DFT code", "structure_from": "HSE06", "calculation": "the dielectric response", "qualified_as": {"refractive index along c": "where the measurement's wavelength isn't given", "refractive index in the basal plane": "where the measurement's wavelength isn't given"}, "values": {"refractive index along c": 1.58, "refractive index in the basal plane": 1.56}, "vCPU_hours": 2.9, "longest_run": "Our DFT code, HSE06 DFPT Γ-point phonons with their ground state (12 atoms, 16 k-points): 5.0 min on 16 vCPUs (AMD EPYC)"}, {"method": "HSEsol, of the electrons alone, at long wavelengths", "program": "our DFT code", "structure_from": "HSEsol", "calculation": "the dielectric response", "qualified_as": {"refractive index along c": "where the measurement's wavelength isn't given", "refractive index in the basal plane": "where the measurement's wavelength isn't given"}, "values": {"refractive index along c": 1.62, "refractive index in the basal plane": 1.59}, "vCPU_hours": 2.0, "longest_run": "Our DFT code, HSEsol DFPT Γ-point phonons with their ground state (12 atoms, 16 k-points): 3.5 min on 16 vCPUs (AMD EPYC)"}, {"method": "PBE0, of the electrons alone, at long wavelengths", "program": "our DFT code", "structure_from": "PBE0", "calculation": "the dielectric response", "qualified_as": {"refractive index along c": "where the measurement's wavelength isn't given", "refractive index in the basal plane": "where the measurement's wavelength isn't given"}, "values": {"refractive index along c": 1.58, "refractive index in the basal plane": 1.56}, "vCPU_hours": 2.9, "longest_run": "Our DFT code, PBE0 DFPT Γ-point phonons with their ground state (12 atoms, 16 k-points): 6.3 min on 16 vCPUs (Intel Xeon)"}, {"method": "r²SCAN0, of the electrons alone, at long wavelengths", "program": "our DFT code", "structure_from": "r²SCAN0", "calculation": "the dielectric response", "qualified_as": {"refractive index along c": "where the measurement's wavelength isn't given", "refractive index in the basal plane": "where the measurement's wavelength isn't given"}, "values": {"refractive index along c": 1.59, "refractive index in the basal plane": 1.57}, "vCPU_hours": 2.5, "longest_run": "Our DFT code, r²SCAN0 DFPT Γ-point phonons with their ground state (12 atoms, 16 k-points): 4.5 min on 16 vCPUs (AMD EPYC)"}, {"method": "r²SCANh, of the electrons alone, at long wavelengths", "program": "our DFT code", "structure_from": "r²SCANh", "calculation": "the dielectric response", "qualified_as": {"refractive index along c": "where the measurement's wavelength isn't given", "refractive index in the basal plane": "where the measurement's wavelength isn't given"}, "values": {"refractive index along c": 1.62, "refractive index in the basal plane": 1.59}, "vCPU_hours": 3.6, "longest_run": "Our DFT code, r²SCANh DFPT Γ-point phonons with their ground state (12 atoms, 16 k-points): 5.0 min on 16 vCPUs (AMD EPYC)"}]}}